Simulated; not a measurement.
{"formula": "Ba2V4Te3O18", "space_group": "C2/c", "property": "cell", "units": {"volume": "Å³ per atom", "a": "Å", "b": "Å", "c": "Å", "β": "degrees"}, "notes": ["The measured volume is a single paper's, mostly at room temperature, and other papers' can differ from it by 1 or 2%.", "A calculated cell leaves out zero-point and thermal expansion, unless its method names them.", "The starting structure is a measured one from the Crystallography Open Database, with 54 atoms in the primitive cell.", "The ground states with a U are in PBE+U (U = 2.4 eV on V).", "The measured cell has been carried to the calculated one's setting, which needn't be its paper's.", "A method without structure_from relaxed the crystal itself. Its time sums all of its runs on this crystal, with any search of magnetic orders. A method with structure_from starts from that ground state, whose runs its time leaves out, and so does one with relaxed_again_from, which then relaxes the crystal by its own method. Runs on elements and free atoms, which many crystals share, are mostly left out too. Machines differ, so like runs' times can differ severalfold. K-points are counted before symmetry."], "caution": "Some of these results are doubtful; see the notes after them.", "measured": [{"quantity": "volume", "value": 15.09, "conditions": "at an unlisted temperature", "source": "Liang et al., Journal of Solid State Chemistry, 2017; COD 1560485"}, {"quantity": "a", "value": 19.81, "conditions": "at an unlisted temperature", "source": "Liang et al., Journal of Solid State Chemistry, 2017; COD 1560485"}, {"quantity": "b", "value": 5.619, "conditions": "at an unlisted temperature", "source": "Liang et al., Journal of Solid State Chemistry, 2017; COD 1560485"}, {"quantity": "c", "value": 14.817, "conditions": "at an unlisted temperature", "source": "Liang et al., Journal of Solid State Chemistry, 2017; COD 1560485"}, {"quantity": "β", "value": 98.87, "conditions": "at an unlisted temperature", "source": "Liang et al., Journal of Solid State Chemistry, 2017; COD 1560485"}], "calculated": {"the local density approximation": [{"method": "LDA", "program": "our DFT code", "values": {"volume": 14.04, "a": 19.579, "b": 5.421, "c": 14.468, "β": 99.06}, "minus_measured": {"volume": -1.05, "a": -0.231, "b": -0.198, "c": -0.349, "β": 0.19}, "volume_above_measured_percent": -6.9, "vCPU_hours": 1.0, "longest_run": "Our DFT code, LDA relaxation (54 atoms, 15 k-points, 12 steps): 64 s on 16 vCPUs (Intel Xeon)"}], "GGAs": [{"method": "AM05", "program": "VASP 6.6.1", "values": {"volume": 15.46, "a": 20.125, "b": 5.685, "c": 14.793, "β": 99.38}, "minus_measured": {"volume": 0.37, "a": 0.315, "b": 0.066, "c": -0.024, "β": 0.51}, "volume_above_measured_percent": 2.5}, {"method": "BLYP", "program": "our DFT code", "caution": "Some of these results are doubtful; see the notes after them.", "values": {"volume": 17.65}, "minus_measured": {"volume": 2.56}, "volume_above_measured_percent": 17.0, "vCPU_hours": 1.3, "longest_run": "Our DFT code, BLYP relaxation (54 atoms, 10 k-points, 12 steps): 70 s on 16 vCPUs (Intel Xeon)"}, {"method": "PBE", "program": "VASP 6.6.1", "caution": "Some of these results are doubtful; see the notes after them.", "values": {"volume": 16.27, "a": 20.656, "b": 5.812, "c": 14.844, "β": 99.47}, "minus_measured": {"volume": 1.18, "a": 0.846, "b": 0.193, "c": 0.027, "β": 0.6}, "volume_above_measured_percent": 7.9}, {"method": "PBE", "program": "our DFT code", "caution": "Some of these results are doubtful; see the notes after them.", "values": {"volume": 16.36, "a": 20.711, "b": 5.822, "c": 14.862, "β": 99.54}, "minus_measured": {"volume": 1.27, "a": 0.901, "b": 0.203, "c": 0.045, "β": 0.67}, "volume_above_measured_percent": 8.4, "vCPU_hours": 1.1, "longest_run": "Our DFT code, PBE single point (54 atoms, 60 k-points): 48 s on 16 vCPUs (Intel Xeon)"}, {"method": "PBEsol", "program": "our DFT code", "values": {"volume": 14.95, "a": 20.011, "b": 5.579, "c": 14.647, "β": 99.16}, "minus_measured": {"volume": -0.14, "a": 0.201, "b": -0.04, "c": -0.17, "β": 0.29}, "volume_above_measured_percent": -0.9, "vCPU_hours": 0.93, "longest_run": "Our DFT code, PBEsol relaxation (54 atoms, 10 k-points, 11 steps): 34 s on 16 vCPUs (Intel Xeon)"}, {"method": "PBEsol", "program": "VASP 6.6.1", "values": {"volume": 14.93, "a": 19.983, "b": 5.577, "c": 14.662, "β": 99.2}, "minus_measured": {"volume": -0.16, "a": 0.173, "b": -0.042, "c": -0.155, "β": 0.33}, "volume_above_measured_percent": -1.0}, {"method": "revPBE", "program": "our DFT code", "caution": "Some of these results are doubtful; see the notes after them.", "values": {"volume": 17.71}, "minus_measured": {"volume": 2.62}, "volume_above_measured_percent": 17.4, "vCPU_hours": 1.2, "longest_run": "Our DFT code, revPBE single point with band energies (54 atoms, 15 k-points, bands at 37 k-points): 57 s on 16 vCPUs (Intel Xeon)"}, {"method": "RPBE", "program": "our DFT code", "caution": "Some of these results are doubtful; see the notes after them.", "values": {"volume": 18.1}, "minus_measured": {"volume": 3.01}, "volume_above_measured_percent": 19.9, "vCPU_hours": 1.6, "longest_run": "Our DFT code, RPBE relaxation (54 atoms, 15 k-points, 16 steps): 1.9 min on 16 vCPUs (AMD EPYC)"}], "GGAs with dispersion forces": [{"method": "BEEF-vdW", "program": "VASP 6.6.1", "caution": "Some of these results are doubtful; see the notes after them.", "values": {"volume": 16.6, "a": 20.732, "b": 5.867, "c": 14.936, "β": 99.25}, "minus_measured": {"volume": 1.51, "a": 0.922, "b": 0.248, "c": 0.119, "β": 0.38}, "volume_above_measured_percent": 10.0}, {"method": "optB86b-vdW", "program": "VASP 6.6.1", "values": {"volume": 14.93, "a": 19.913, "b": 5.554, "c": 14.752, "β": 98.89}, "minus_measured": {"volume": -0.16, "a": 0.103, "b": -0.065, "c": -0.065, "β": 0.02}, "volume_above_measured_percent": -1.1}, {"method": "optB88-vdW", "program": "VASP 6.6.1", "values": {"volume": 15.11, "a": 20.003, "b": 5.581, "c": 14.793, "β": 98.93}, "minus_measured": {"volume": 0.02, "a": 0.193, "b": -0.038, "c": -0.024, "β": 0.06}, "volume_above_measured_percent": 0.1}, {"method": "PBE+D3", "program": "our DFT code", "values": {"volume": 15.14, "a": 20.065, "b": 5.591, "c": 14.755, "β": 99.01}, "minus_measured": {"volume": 0.05, "a": 0.255, "b": -0.028, "c": -0.062, "β": 0.14}, "volume_above_measured_percent": 0.3, "vCPU_hours": 1.1, "longest_run": "Our DFT code, PBE+D3 single point with band energies (54 atoms, 15 k-points, bands at 36 k-points): 52 s on 16 vCPUs (AMD EPYC)"}, {"method": "rev-vdW-DF2", "program": "VASP 6.6.1", "values": {"volume": 15.05, "a": 19.985, "b": 5.576, "c": 14.763, "β": 98.98}, "minus_measured": {"volume": -0.04, "a": 0.175, "b": -0.043, "c": -0.054, "β": 0.11}, "volume_above_measured_percent": -0.3}, {"method": "revPBE+D3", "program": "our DFT code", "values": {"volume": 15.05, "a": 19.924, "b": 5.571, "c": 14.815, "β": 98.69}, "minus_measured": {"volume": -0.04, "a": 0.114, "b": -0.048, "c": -0.002, "β": -0.18}, "volume_above_measured_percent": -0.3, "vCPU_hours": 1.0, "longest_run": "Our DFT code, revPBE+D3 single point with band energies (54 atoms, 15 k-points, bands at 38 k-points): 64 s on 16 vCPUs (Intel Xeon)"}, {"method": "rVV10", "program": "VASP 6.6.1", "values": {"volume": 15.31, "a": 20.15, "b": 5.601, "c": 14.836, "β": 98.98}, "minus_measured": {"volume": 0.22, "a": 0.34, "b": -0.018, "c": 0.019, "β": 0.11}, "volume_above_measured_percent": 1.5}, {"method": "vdW-DF-cx", "program": "VASP 6.6.1", "values": {"volume": 14.79, "a": 19.846, "b": 5.535, "c": 14.716, "β": 98.86}, "minus_measured": {"volume": -0.3, "a": 0.036, "b": -0.084, "c": -0.101, "β": -0.01}, "volume_above_measured_percent": -2.0}, {"method": "vdW-DF2", "program": "VASP 6.6.1", "values": {"volume": 16.51, "a": 20.748, "b": 5.8, "c": 15.005, "β": 99.18}, "minus_measured": {"volume": 1.42, "a": 0.938, "b": 0.181, "c": 0.188, "β": 0.31}, "volume_above_measured_percent": 9.4}, {"method": "vdW-DF3-opt2", "program": "VASP 6.6.1", "values": {"volume": 14.88, "a": 19.918, "b": 5.547, "c": 14.729, "β": 98.97}, "minus_measured": {"volume": -0.21, "a": 0.108, "b": -0.072, "c": -0.088, "β": 0.1}, "volume_above_measured_percent": -1.4}], "meta-GGAs": [{"method": "LAK", "program": "VASP 6.6.1", "values": {"volume": 15.59, "a": 20.036, "b": 5.72, "c": 14.881, "β": 99.27}, "minus_measured": {"volume": 0.5, "a": 0.226, "b": 0.101, "c": 0.064, "β": 0.4}, "volume_above_measured_percent": 3.3}, {"method": "MS2", "program": "VASP 6.6.1", "values": {"volume": 15.25, "a": 19.881, "b": 5.654, "c": 14.841, "β": 99.26}, "minus_measured": {"volume": 0.16, "a": 0.071, "b": 0.035, "c": 0.024, "β": 0.39}, "volume_above_measured_percent": 1.0}, {"method": "revTPSS", "program": "VASP 6.6.1", "values": {"volume": 15.42, "a": 19.931, "b": 5.68, "c": 14.902, "β": 99.13}, "minus_measured": {"volume": 0.33, "a": 0.121, "b": 0.061, "c": 0.085, "β": 0.26}, "volume_above_measured_percent": 2.2}, {"method": "r²SCAN", "program": "our DFT code", "values": {"volume": 15.3, "a": 19.897, "b": 5.672, "c": 14.824, "β": 99.09}, "minus_measured": {"volume": 0.21, "a": 0.087, "b": 0.053, "c": 0.007, "β": 0.22}, "volume_above_measured_percent": 1.4, "vCPU_hours": 0.88, "longest_run": "Our DFT code, r²SCAN single point (54 atoms, 60 k-points): 33 s on 16 vCPUs (Intel Xeon)"}, {"method": "r²SCAN", "program": "VASP 6.6.1", "values": {"volume": 15.28, "a": 19.878, "b": 5.671, "c": 14.826, "β": 99.14}, "minus_measured": {"volume": 0.19, "a": 0.068, "b": 0.052, "c": 0.009, "β": 0.27}, "volume_above_measured_percent": 1.3}, {"method": "r²SCAN+D3", "program": "our DFT code", "values": {"volume": 14.87, "a": 19.75, "b": 5.581, "c": 14.756, "β": 98.99}, "minus_measured": {"volume": -0.22, "a": -0.06, "b": -0.038, "c": -0.061, "β": 0.12}, "volume_above_measured_percent": -1.4, "vCPU_hours": 1.2, "longest_run": "Our DFT code, r²SCAN+D3 single point (54 atoms, 60 k-points): 57 s on 16 vCPUs (AMD EPYC)"}, {"method": "r²SCAN+D4", "program": "our DFT code", "values": {"volume": 14.95, "a": 19.777, "b": 5.598, "c": 14.767, "β": 98.99}, "minus_measured": {"volume": -0.14, "a": -0.033, "b": -0.021, "c": -0.05, "β": 0.12}, "volume_above_measured_percent": -0.9, "vCPU_hours": 1.1, "longest_run": "Our DFT code, r²SCAN+D4 single point (54 atoms, 60 k-points): 86 s on 16 vCPUs (AMD EPYC)"}, {"method": "r²SCAN+rVV10", "program": "our DFT code", "values": {"volume": 14.75, "a": 19.708, "b": 5.555, "c": 14.735, "β": 98.94}, "minus_measured": {"volume": -0.34, "a": -0.102, "b": -0.064, "c": -0.082, "β": 0.07}, "volume_above_measured_percent": -2.2, "vCPU_hours": 1.2, "longest_run": "Our DFT code, r²SCAN+rVV10 single point (54 atoms, 60 k-points): 45 s on 16 vCPUs (Intel Xeon)"}, {"method": "SCAN", "program": "VASP 6.6.1", "values": {"volume": 15.08, "a": 19.84, "b": 5.625, "c": 14.777, "β": 99.13}, "minus_measured": {"volume": -0.01, "a": 0.03, "b": 0.006, "c": -0.04, "β": 0.26}, "volume_above_measured_percent": -0.1}], "functionals with a Hubbard U": [{"method": "PBE+U", "program": "our DFT code", "values": {"volume": 16.13, "a": 20.469, "b": 5.785, "c": 14.902, "β": 99.23}, "minus_measured": {"volume": 1.04, "a": 0.659, "b": 0.166, "c": 0.085, "β": 0.36}, "volume_above_measured_percent": 6.9, "vCPU_hours": 1.4, "longest_run": "Our DFT code, PBE+U relaxation (54 atoms, 15 k-points, 13 steps): 52 s on 16 vCPUs (Intel Xeon)"}], "hybrid functionals": [{"method": "B3LYP", "program": "our DFT code", "caution": "Some of these results are doubtful; see the notes after them.", "values": {"volume": 16.82, "a": 20.67, "b": 5.953, "c": 14.966, "β": 99.44}, "minus_measured": {"volume": 1.73, "a": 0.86, "b": 0.334, "c": 0.149, "β": 0.57}, "volume_above_measured_percent": 11.5, "vCPU_hours": 4.2, "longest_run": "Our DFT code, B3LYP relaxation (54 atoms, 9 k-points, 14 steps): 4.2 min on 32 vCPUs (AMD EPYC)"}, {"method": "HSE06", "program": "our DFT code", "values": {"volume": 15.69, "a": 19.978, "b": 5.781, "c": 14.867, "β": 99.24}, "minus_measured": {"volume": 0.6, "a": 0.168, "b": 0.162, "c": 0.05, "β": 0.37}, "volume_above_measured_percent": 4.0, "vCPU_hours": 4.5, "longest_run": "Our DFT code, HSE06 relaxation (54 atoms, 9 k-points, 11 steps): 5.0 min on 32 vCPUs (Intel Xeon)"}, {"method": "HSE06+D3", "program": "our DFT code", "values": {"volume": 14.57, "a": 19.622, "b": 5.535, "c": 14.665, "β": 98.97}, "minus_measured": {"volume": -0.52, "a": -0.188, "b": -0.084, "c": -0.152, "β": 0.1}, "volume_above_measured_percent": -3.5, "vCPU_hours": 4.3, "longest_run": "Our DFT code, HSE06+D3 relaxation (54 atoms, 9 k-points, 9 steps): 4.5 min on 32 vCPUs (AMD EPYC)"}, {"method": "HSEsol", "program": "our DFT code", "values": {"volume": 14.85, "a": 19.693, "b": 5.616, "c": 14.689, "β": 99.13}, "minus_measured": {"volume": -0.24, "a": -0.117, "b": -0.003, "c": -0.128, "β": 0.26}, "volume_above_measured_percent": -1.6, "vCPU_hours": 12, "longest_run": "Our DFT code, HSEsol relaxation (54 atoms, 9 k-points, 8 steps): 16 min on 32 vCPUs (AMD EPYC)"}, {"method": "PBE0", "program": "our DFT code", "values": {"volume": 15.66, "a": 19.961, "b": 5.777, "c": 14.859, "β": 99.21}, "minus_measured": {"volume": 0.57, "a": 0.151, "b": 0.158, "c": 0.042, "β": 0.34}, "volume_above_measured_percent": 3.8, "vCPU_hours": 3.4, "longest_run": "Our DFT code, PBE0 relaxation (54 atoms, 9 k-points, 11 steps): 2.5 min on 32 vCPUs (AMD EPYC)"}, {"method": "r²SCAN0", "program": "our DFT code", "values": {"volume": 15.15, "a": 19.735, "b": 5.688, "c": 14.764, "β": 99.15}, "minus_measured": {"volume": 0.06, "a": -0.075, "b": 0.069, "c": -0.053, "β": 0.28}, "volume_above_measured_percent": 0.4, "vCPU_hours": 3.7, "longest_run": "Our DFT code, r²SCAN0 relaxation (54 atoms, 9 k-points, 9 steps): 3.6 min on 32 vCPUs (AMD EPYC)"}, {"method": "r²SCANh", "program": "our DFT code", "values": {"volume": 15.24, "a": 19.829, "b": 5.68, "c": 14.797, "β": 99.11}, "minus_measured": {"volume": 0.15, "a": 0.019, "b": 0.061, "c": -0.02, "β": 0.24}, "volume_above_measured_percent": 1.0, "vCPU_hours": 2.2, "longest_run": "Our DFT code, r²SCANh relaxation (54 atoms, 9 k-points, 8 steps): 92 s on 32 vCPUs (AMD EPYC)"}]}, "without_a_value": [{"methods": ["r²SCAN in ABINIT"]}, {"methods": ["r²SCAN-L in VASP"], "why": "Our set-up doesn't run it."}, {"methods": ["OFR2 in VASP"], "why": "Our set-up doesn't run it."}], "notes_on_the_results": {"notes_on_several_methods": [{"methods": ["BLYP", "PBE", "revPBE", "RPBE", "BEEF-vdW", "B3LYP"], "note": "Its relaxation moved far from the starting structure, so its bonding may differ from the real crystal's."}]}}